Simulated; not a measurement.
{"formula": "PrNi", "space_group": "Cmcm", "property": "magnetic order and moments", "units": {}, "notes": ["A real order can be non-collinear, or repeat over a longer distance than any of the few arrangements that are calculated.", "The measured volume is a single paper's, mostly at room temperature, and other papers' can differ from it by 1 or 2%.", "The starting structure is a measured one from the Crystallography Open Database, with 4 atoms in the primitive cell.", "Our PAW files hold the 4f electrons of Pr in the core, as those of a trivalent ion, so its 4f moments and levels are left out unless a method treats that shell by name.", "A method without structure_from relaxed the crystal itself. Its time sums all of its runs on this crystal, with any search of magnetic orders. A method with structure_from starts from that ground state, whose runs its time leaves out, and so does one with relaxed_again_from, which then relaxes the crystal by its own method. Runs on elements and free atoms, which many crystals share, are mostly left out too. Machines differ, so like runs' times can differ severalfold. K-points are counted before symmetry."], "measured": [{"quantity": "magnetic order of Pr", "value": "ferromagnetic", "conditions": "of the Pr moments, by magnetisation and AC susceptibility, on a single crystal, at low temperature", "source": "Maťaš et al., Acta Physica Polonica A, 2008", "remark": "The calculation holds the 4f electrons of Pr in the core, and so leaves out their moments."}], "calculated": {"the local density approximation": [{"method": "LDA, among collinear orders", "program": "our DFT code", "values": {"magnetic order of Pr": "none"}, "volume_above_measured_percent": -6.6, "vCPU_hours": 0.29, "longest_run": "Our DFT code, LDA relaxation (4 atoms, 2,560 k-points, 7 steps): 40 s on 16 vCPUs (Intel Xeon)"}], "GGAs": [{"method": "AM05, among collinear orders", "program": "VASP 6.6.1", "values": {"magnetic order of Pr": "none"}, "volume_above_measured_percent": -3.2}, {"method": "BLYP, among collinear orders", "program": "our DFT code", "values": {"magnetic order of Pr": "none"}, "volume_above_measured_percent": 7.9, "vCPU_hours": 0.29, "longest_run": "Our DFT code, BLYP relaxation (4 atoms, 2,160 k-points, 8 steps): 23 s on 16 vCPUs (AMD EPYC)"}, {"method": "PBE, among collinear orders", "program": "VASP 6.6.1", "values": {"magnetic order of Pr": "none"}, "volume_above_measured_percent": 2.2}, {"method": "PBE, among collinear orders", "program": "our DFT code", "values": {"magnetic order of Pr": "none"}, "volume_above_measured_percent": 2.6, "vCPU_hours": 0.36, "longest_run": "Our DFT code, PBE relaxation (4 atoms, 2,352 k-points, 9 steps): 25 s on 16 vCPUs (AMD EPYC)"}, {"method": "PBEsol, among collinear orders", "program": "our DFT code", "values": {"magnetic order of Pr": "none"}, "volume_above_measured_percent": -3.0, "vCPU_hours": 0.29, "longest_run": "Our DFT code, PBEsol relaxation (4 atoms, 2,700 k-points, 7 steps): 21 s on 16 vCPUs (AMD EPYC)"}, {"method": "PBEsol, among collinear orders", "program": "VASP 6.6.1", "values": {"magnetic order of Pr": "none"}, "volume_above_measured_percent": -3.6}, {"method": "revPBE, among collinear orders", "program": "our DFT code", "values": {"magnetic order of Pr": "none"}, "volume_above_measured_percent": 5.4, "vCPU_hours": 0.4, "longest_run": "Our DFT code, revPBE relaxation (4 atoms, 2,160 k-points, 9 steps): 48 s on 16 vCPUs (Intel Xeon)"}, {"method": "RPBE, among collinear orders", "program": "our DFT code", "values": {"magnetic order of Pr": "none"}, "volume_above_measured_percent": 6.4, "vCPU_hours": 0.35, "longest_run": "Our DFT code, RPBE relaxation (4 atoms, 2,160 k-points, 9 steps): 35 s on 16 vCPUs (AMD EPYC)"}], "GGAs with dispersion forces": [{"method": "BEEF-vdW, among collinear orders", "program": "VASP 6.6.1", "values": {"magnetic order of Pr": "none"}, "volume_above_measured_percent": 3.9}, {"method": "optB86b-vdW, among collinear orders", "program": "VASP 6.6.1", "values": {"magnetic order of Pr": "none"}, "volume_above_measured_percent": -1.3}, {"method": "optB88-vdW, among collinear orders", "program": "VASP 6.6.1", "values": {"magnetic order of Pr": "none"}, "volume_above_measured_percent": 0.7}, {"method": "PBE+D3, among collinear orders", "program": "our DFT code", "values": {"magnetic order of Pr": "none"}, "volume_above_measured_percent": -1.9, "vCPU_hours": 0.28, "longest_run": "Our DFT code, PBE+D3 relaxation (4 atoms, 2,700 k-points, 7 steps): 20 s on 16 vCPUs (AMD EPYC)"}, {"method": "rev-vdW-DF2, among collinear orders", "program": "VASP 6.6.1", "values": {"magnetic order of Pr": "none"}, "volume_above_measured_percent": -0.8}, {"method": "revPBE+D3, among collinear orders", "program": "our DFT code", "values": {"magnetic order of Pr": "none"}, "volume_above_measured_percent": -3.1, "vCPU_hours": 0.35, "longest_run": "Our DFT code, revPBE+D3 relaxation (4 atoms, 2,700 k-points, 7 steps): 34 s on 16 vCPUs (Intel Xeon)"}, {"method": "rVV10, among collinear orders", "program": "VASP 6.6.1", "values": {"magnetic order of Pr": "none"}, "volume_above_measured_percent": 3.8}, {"method": "vdW-DF-cx, among collinear orders", "program": "VASP 6.6.1", "values": {"magnetic order of Pr": "none"}, "volume_above_measured_percent": -3.0}, {"method": "vdW-DF2, among collinear orders", "program": "VASP 6.6.1", "values": {"magnetic order of Pr": "none"}, "volume_above_measured_percent": 10.1}, {"method": "vdW-DF3-opt2, among collinear orders", "program": "VASP 6.6.1", "values": {"magnetic order of Pr": "none"}, "volume_above_measured_percent": -1.4}], "meta-GGAs": [{"method": "LAK, among collinear orders", "program": "VASP 6.6.1", "values": {"magnetic order of Pr": "none"}, "volume_above_measured_percent": 7.7}, {"method": "MS2, among collinear orders", "program": "VASP 6.6.1", "values": {"magnetic order of Pr": "none"}, "volume_above_measured_percent": -3.3}, {"method": "OFR2, among collinear orders", "program": "VASP 6.6.1", "values": {"magnetic order of Pr": "none"}, "volume_above_measured_percent": -2.0}, {"method": "revTPSS, among collinear orders", "program": "VASP 6.6.1", "values": {"magnetic order of Pr": "none"}, "volume_above_measured_percent": -2.7}, {"method": "r²SCAN+D3, among collinear orders", "program": "our DFT code", "values": {"magnetic order of Pr": "none"}, "volume_above_measured_percent": -1.3, "vCPU_hours": 0.19, "longest_run": "Our DFT code, r²SCAN+D3 single point (8 atoms, 192 k-points, spin-polarised, light settings): 15 s on 4 vCPUs (AMD EPYC)"}, {"method": "r²SCAN+D4, among collinear orders", "program": "our DFT code", "values": {"magnetic order of Pr": "none"}, "volume_above_measured_percent": -0.2, "vCPU_hours": 0.24, "longest_run": "Our DFT code, r²SCAN+D4 relaxation (4 atoms, 2,352 k-points, 7 steps): 25 s on 16 vCPUs (AMD EPYC)"}, {"method": "r²SCAN+rVV10, among collinear orders", "program": "our DFT code", "values": {"magnetic order of Pr": "none"}, "volume_above_measured_percent": -1.0, "vCPU_hours": 0.3, "longest_run": "Our DFT code, r²SCAN+rVV10 relaxation (4 atoms, 2,700 k-points, 7 steps): 22 s on 16 vCPUs (Intel Xeon)"}, {"method": "r²SCAN, among collinear orders", "program": "our DFT code", "values": {"magnetic order of Pr": "none"}, "volume_above_measured_percent": 0.9, "vCPU_hours": 0.3, "longest_run": "Our DFT code, r²SCAN single point (8 atoms, 192 k-points, spin-polarised, light settings): 25 s on 4 vCPUs (AMD EPYC)"}, {"method": "r²SCAN, among collinear orders", "program": "VASP 6.6.1", "values": {"magnetic order of Pr": "none"}, "volume_above_measured_percent": 0.5}, {"method": "r²SCAN-L, among collinear orders", "program": "VASP 6.6.1", "caution": "Some of these results are doubtful; see the notes after them.", "values": {"magnetic order of Pr": "none"}, "volume_above_measured_percent": 3.2, "notes_on_the_results": {"notes": ["No lower state came from starting with parallel or opposed spins. But a rougher run with a net moment of 1 μB held in the primitive cell lay 35 meV per atom lower, so a state with moments probably lies lower."]}}], "hybrid functionals": [{"method": "B3LYP, among a few collinear orders from r²SCAN's search", "program": "our DFT code", "values": {"magnetic order of Pr": "none"}, "volume_above_measured_percent": 5.8, "vCPU_hours": 3.2, "longest_run": "Our DFT code, B3LYP relaxation (4 atoms, 288 k-points, 7 steps): 6.0 min on 16 vCPUs (Intel Xeon)"}, {"method": "HSE06+D3, among a few collinear orders from r²SCAN's search", "program": "our DFT code", "values": {"magnetic order of Pr": "none"}, "volume_above_measured_percent": -5.8, "vCPU_hours": 2.9, "longest_run": "Our DFT code, HSE06+D3 relaxation (4 atoms, 288 k-points, 7 steps): 5.1 min on 16 vCPUs (AMD EPYC)"}, {"method": "HSE06, among a few collinear orders from r²SCAN's search", "program": "our DFT code", "values": {"magnetic order of Pr": "none"}, "volume_above_measured_percent": 1.0, "vCPU_hours": 4.6, "longest_run": "Our DFT code, HSE06 relaxation (4 atoms, 288 k-points, 8 steps): 12 min on 16 vCPUs (Intel Xeon)"}, {"method": "HSEsol, among a few collinear orders from r²SCAN's search", "program": "our DFT code", "values": {"magnetic order of Pr": "none"}, "volume_above_measured_percent": -3.0, "vCPU_hours": 4.9, "longest_run": "Our DFT code, HSEsol relaxation (4 atoms, 288 k-points, 8 steps): 12 min on 16 vCPUs (Intel Xeon)"}, {"method": "PBE0, among a few collinear orders from r²SCAN's search", "program": "our DFT code", "values": {"magnetic order of Pr": "none"}, "volume_above_measured_percent": 1.3, "vCPU_hours": 7.3, "longest_run": "Our DFT code, PBE0 relaxation (4 atoms, 288 k-points, 8 steps): 19 min on 16 vCPUs (Intel Xeon)"}, {"method": "r²SCAN0, among a few collinear orders from r²SCAN's search", "program": "our DFT code", "values": {"magnetic order of Pr": "none"}, "volume_above_measured_percent": 0.6, "vCPU_hours": 5.1, "longest_run": "Our DFT code, r²SCAN0 relaxation (4 atoms, 288 k-points, 9 steps): 11 min on 16 vCPUs (Intel Xeon)"}, {"method": "r²SCANh, among a few collinear orders from r²SCAN's search", "program": "our DFT code", "values": {"magnetic order of Pr": "none"}, "volume_above_measured_percent": 0.5, "vCPU_hours": 3.5, "longest_run": "Our DFT code, r²SCANh relaxation (4 atoms, 288 k-points, 9 steps): 5.6 min on 16 vCPUs (AMD EPYC)"}]}, "without_a_value": [{"methods": ["r²SCAN in ABINIT"], "why": "Our set-up doesn't run it."}, {"methods": ["PBE+U in our DFT code"], "why": "Our set-up doesn't run it: PBE+U's Hubbard U and elements' energies were fitted to oxides, and don't hold in an alloy."}, {"methods": ["SCAN in VASP"], "why": "Our set-up doesn't run it."}]}